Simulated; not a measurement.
{"formula": "InSb", "space_group": "F-43m", "property": "thermal expansion", "units": {"linear thermal expansion": "10⁻⁶/K"}, "notes": ["The starting structure is a measured one from the Crystallography Open Database, with 2 atoms in the primitive cell.", "A method without structure_from relaxed the crystal itself. Its time sums all of its runs on this crystal, with any search of magnetic orders. A method with structure_from starts from that ground state, whose runs its time leaves out, and so does one with relaxed_again_from, which then relaxes the crystal by its own method. Runs on elements and free atoms, which many crystals share, are mostly left out too. Machines differ, so like runs' times can differ severalfold. K-points are counted before symmetry."], "notes_on_several_methods": [{"methods": "all", "note": "This first-order formula was chosen here over the full quasi-harmonic one because it matched measured expansions better, and this crystal may have been among those compared."}], "measured": [{"quantity": "linear thermal expansion", "value": 5.04, "conditions": "at 300 K", "source": "quoted by Adachi, Properties of Semiconductor Alloys, 2009"}], "calculated": {"learned potentials": [{"method": "PET-MAD, quasi-harmonic to first order, on a structure that the potential relaxed and DFT didn't, at 300 K", "program": "the learned potential PET-MAD", "relaxed_again_from": "r²SCAN+rVV10", "calculation": "quasi-harmonic phonons in a learned potential", "values": {"linear thermal expansion": 4.85}, "minus_measured": {"linear thermal expansion": -0.19}, "vCPU_hours": 0.043, "longest_run": "The learned potential PET-MAD, relaxation, and quasi-harmonic phonons in supercells (2-atom unit cell): 30 s on 4 vCPUs (AMD EPYC)"}, {"method": "PET-OMAD, quasi-harmonic to first order, on a structure that the potential relaxed and DFT didn't, at 300 K", "program": "the learned potential PET-OMAD", "relaxed_again_from": "r²SCAN+rVV10", "calculation": "quasi-harmonic phonons in a learned potential", "values": {"linear thermal expansion": 7.13}, "minus_measured": {"linear thermal expansion": 2.09}, "vCPU_hours": 0.042, "longest_run": "The learned potential PET-OMAD, relaxation, and quasi-harmonic phonons in supercells (2-atom unit cell): 30 s on 4 vCPUs (AMD EPYC)"}], "GGAs": [{"method": "PBEsol, quasi-harmonic to first order, at 300 K, on the crystal relaxed again in that", "program": "The DFT code; the learned potential PET-OMAD; the learned potential PET-MAD; the learned potential PET-OMat", "relaxed_again_from": "r²SCAN+rVV10", "calculation": "quasi-harmonic phonons", "notes": ["Learned potentials only chose its wavevectors and screened its stability."], "values": {"linear thermal expansion": 5.27}, "minus_measured": {"linear thermal expansion": 0.23}, "vCPU_hours": 1.9, "longest_run": "PBEsol single point (12 atoms, 100 k-points): 58 s on 4 vCPUs (Intel Xeon)"}], "meta-GGAs": [{"method": "r²SCAN+rVV10, quasi-harmonic to first order, at 300 K", "program": "The DFT code; the learned potential PET-OMAD; the learned potential PET-MAD; the learned potential PET-OMat", "structure_from": "r²SCAN+rVV10", "calculation": "quasi-harmonic phonons", "notes": ["Learned potentials only chose its wavevectors and screened its stability."], "values": {"linear thermal expansion": 5.0}, "minus_measured": {"linear thermal expansion": -0.04}, "vCPU_hours": 13, "longest_run": "r²SCAN+rVV10 single point (12 atoms, 72 k-points): 2.6 min on 16 vCPUs (Intel Xeon)"}]}, "without_a_value": [{"methods": ["quasi-harmonic phonons in a learned potential (potential: PET-OMat)"], "why": "It ran, and gave no value of this that we count. Its report says: The expansion isn't settled, since some modes change so steeply with strain that the approximation fails by 300 K, as it does near a soft mode or in a very anharmonic crystal."}]}